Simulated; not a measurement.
{"formula": "Co2VGa", "space_group": "Fm-3m", "property": "cell", "units": {"volume": "Å³ per atom", "a": "Å"}, "notes": ["The measured volume is a single paper's, mostly at room temperature, and other papers' can differ from it by 1 or 2%.", "A calculated cell leaves out zero-point and thermal expansion, unless its method names them.", "The starting structure is a measured one from the Crystallography Open Database, with 4 atoms in the primitive cell.", "Each ground state has the lowest of a few collinear magnetic orders, which needn't be the real crystal's.", "A method without structure_from relaxed the crystal itself. Its time sums all of its runs on this crystal, with any search of magnetic orders. A method with structure_from starts from that ground state, whose runs its time leaves out, and so does one with relaxed_again_from, which then relaxes the crystal by its own method. Runs on elements and free atoms, which many crystals share, are mostly left out too. Machines differ, so like runs' times can differ severalfold. K-points are counted before symmetry."], "measured": [{"quantity": "volume", "value": 12.08, "conditions": "at an unlisted temperature", "source": "Dopovidi Akademii Nauk Ukrains'koi RSR, page 1329, 1962; COD 1524871"}, {"quantity": "a", "value": 5.782, "conditions": "at an unlisted temperature", "source": "Dopovidi Akademii Nauk Ukrains'koi RSR, page 1329, 1962; COD 1524871"}], "calculated": {"learned potentials": [{"method": "MACE-MPA-0 (a learned potential that was trained on PBE), at its own relaxed structure and not DFT's", "program": "UPET 0.3.1; MACE 0.3.16; ASE 3.30", "calculation": "a look by learned potentials", "values": {"volume": 11.85}, "minus_measured": {"volume": -0.23}, "vCPU_hours": 0.36, "longest_run": "The learned potentials MACE-MPA-0, PET-MAD, PET-OMat and PET-OMATPES, relaxation in each (8 atoms): 40 s on 4 vCPUs (AMD EPYC)", "time_is_shared_with": ["PET-OMATPES", "PET-OMat"]}, {"method": "PET-OMat (a learned potential that was trained on PBE), at its own relaxed structure and not DFT's", "program": "UPET 0.3.1; MACE 0.3.16; ASE 3.30", "calculation": "a look by learned potentials", "values": {"volume": 11.96}, "minus_measured": {"volume": -0.12}, "vCPU_hours": 0.36, "longest_run": "The learned potentials MACE-MPA-0, PET-MAD, PET-OMat and PET-OMATPES, relaxation in each (8 atoms): 40 s on 4 vCPUs (AMD EPYC)", "time_is_shared_with": ["PET-OMATPES", "MACE-MPA-0"]}, {"method": "PET-OMATPES (a learned potential that was trained on r²SCAN), at its own relaxed structure and not DFT's", "program": "UPET 0.3.1; MACE 0.3.16; ASE 3.30", "calculation": "a look by learned potentials", "values": {"volume": 11.71}, "minus_measured": {"volume": -0.37}, "vCPU_hours": 0.36, "longest_run": "The learned potentials MACE-MPA-0, PET-MAD, PET-OMat and PET-OMATPES, relaxation in each (8 atoms): 40 s on 4 vCPUs (AMD EPYC)", "time_is_shared_with": ["PET-OMat", "MACE-MPA-0"]}], "the local density approximation": [{"method": "LDA", "program": "our DFT code", "values": {"volume": 11.12, "a": 5.624}, "minus_measured": {"volume": -0.96, "a": -0.158}, "volume_above_measured_percent": -8.0, "magnetic_order": "ferromagnetic", "vCPU_hours": 0.48, "longest_run": "Our DFT code, LDA relaxation (8 atoms, 400 k-points, spin-polarised, 7 steps): 2.1 min on 4 vCPUs (Intel Xeon)"}], "GGAs": [{"method": "AM05", "program": "VASP 6.6.1", "values": {"volume": 11.3}, "minus_measured": {"volume": -0.78}, "volume_above_measured_percent": -6.5, "magnetic_order": "none", "notes_on_the_results": {"notes": ["Its relaxed structure has space group I4/mmm."]}}, {"method": "BLYP", "program": "our DFT code", "values": {"volume": 12.45, "a": 5.841}, "minus_measured": {"volume": 0.37, "a": 0.059}, "volume_above_measured_percent": 3.1, "magnetic_order": "ferromagnetic", "vCPU_hours": 0.31, "longest_run": "Our DFT code, BLYP relaxation (8 atoms, 392 k-points, spin-polarised, 10 steps): 41 s on 4 vCPUs (Intel Xeon)"}, {"method": "PBE", "program": "VASP 6.6.1", "values": {"volume": 11.97, "a": 5.764}, "minus_measured": {"volume": -0.11, "a": -0.018}, "volume_above_measured_percent": -0.9, "magnetic_order": "ferromagnetic"}, {"method": "PBE", "program": "our DFT code", "values": {"volume": 11.96, "a": 5.762}, "minus_measured": {"volume": -0.12, "a": -0.02}, "volume_above_measured_percent": -1.0, "magnetic_order": "ferromagnetic", "vCPU_hours": 0.29, "longest_run": "Our DFT code, PBE relaxation (8 atoms, 392 k-points, spin-polarised, 10 steps): 36 s on 4 vCPUs (Intel Xeon)"}, {"method": "PBEsol", "program": "our DFT code", "values": {"volume": 11.48, "a": 5.684}, "minus_measured": {"volume": -0.6, "a": -0.098}, "volume_above_measured_percent": -5.0, "magnetic_order": "ferromagnetic", "vCPU_hours": 0.3, "longest_run": "Our DFT code, PBEsol relaxation (8 atoms, 392 k-points, spin-polarised, 9 steps): 30 s on 4 vCPUs (Intel Xeon)"}, {"method": "PBEsol", "program": "VASP 6.6.1", "values": {"volume": 11.48, "a": 5.685}, "minus_measured": {"volume": -0.6, "a": -0.097}, "volume_above_measured_percent": -5.0, "magnetic_order": "ferromagnetic"}, {"method": "revPBE", "program": "our DFT code", "values": {"volume": 12.17, "a": 5.797}, "minus_measured": {"volume": 0.09, "a": 0.015}, "volume_above_measured_percent": 0.8, "magnetic_order": "ferromagnetic", "vCPU_hours": 0.31, "longest_run": "Our DFT code, revPBE relaxation (8 atoms, 392 k-points, spin-polarised, 11 steps): 48 s on 4 vCPUs (Intel Xeon)"}, {"method": "RPBE", "program": "our DFT code", "values": {"volume": 12.26, "a": 5.81}, "minus_measured": {"volume": 0.18, "a": 0.028}, "volume_above_measured_percent": 1.5, "magnetic_order": "ferromagnetic", "vCPU_hours": 4.2, "longest_run": "Our DFT code, RPBE relaxation (8 atoms, 392 k-points, spin-polarised, 17 steps): 6.3 min on 16 vCPUs (AMD EPYC)"}], "GGAs with dispersion forces": [{"method": "BEEF-vdW", "program": "VASP 6.6.1", "values": {"volume": 12.1, "a": 5.785}, "minus_measured": {"volume": 0.02, "a": 0.003}, "volume_above_measured_percent": 0.2, "magnetic_order": "ferromagnetic"}, {"method": "optB86b-vdW", "program": "VASP 6.6.1", "values": {"volume": 11.69, "a": 5.72}, "minus_measured": {"volume": -0.39, "a": -0.062}, "volume_above_measured_percent": -3.2, "magnetic_order": "ferromagnetic"}, {"method": "optB88-vdW", "program": "VASP 6.6.1", "values": {"volume": 11.89, "a": 5.751}, "minus_measured": {"volume": -0.19, "a": -0.031}, "volume_above_measured_percent": -1.6, "magnetic_order": "ferromagnetic"}, {"method": "PBE+D3", "program": "our DFT code", "values": {"volume": 11.56, "a": 5.697}, "minus_measured": {"volume": -0.52, "a": -0.085}, "volume_above_measured_percent": -4.3, "magnetic_order": "ferromagnetic", "vCPU_hours": 0.3, "longest_run": "Our DFT code, PBE+D3 relaxation (8 atoms, 392 k-points, spin-polarised, 11 steps): 33 s on 4 vCPUs (Intel Xeon)"}, {"method": "rev-vdW-DF2", "program": "VASP 6.6.1", "values": {"volume": 11.73, "a": 5.726}, "minus_measured": {"volume": -0.35, "a": -0.056}, "volume_above_measured_percent": -2.9, "magnetic_order": "ferromagnetic"}, {"method": "revPBE+D3", "program": "our DFT code", "values": {"volume": 11.4, "a": 5.672}, "minus_measured": {"volume": -0.68, "a": -0.11}, "volume_above_measured_percent": -5.6, "magnetic_order": "ferromagnetic", "vCPU_hours": 0.3, "longest_run": "Our DFT code, revPBE+D3 relaxation (8 atoms, 392 k-points, spin-polarised, 11 steps): 38 s on 4 vCPUs (Intel Xeon)"}, {"method": "rVV10", "program": "VASP 6.6.1", "values": {"volume": 12.12, "a": 5.788}, "minus_measured": {"volume": 0.04, "a": 0.006}, "volume_above_measured_percent": 0.3, "magnetic_order": "ferromagnetic"}, {"method": "vdW-DF-cx", "program": "VASP 6.6.1", "values": {"volume": 11.55, "a": 5.696}, "minus_measured": {"volume": -0.53, "a": -0.086}, "volume_above_measured_percent": -4.4, "magnetic_order": "ferromagnetic"}, {"method": "vdW-DF2", "program": "VASP 6.6.1", "values": {"volume": 12.77, "a": 5.89}, "minus_measured": {"volume": 0.69, "a": 0.108}, "volume_above_measured_percent": 5.7, "magnetic_order": "ferromagnetic"}, {"method": "vdW-DF3-opt2", "program": "VASP 6.6.1", "values": {"volume": 11.69, "a": 5.719}, "minus_measured": {"volume": -0.39, "a": -0.063}, "volume_above_measured_percent": -3.2, "magnetic_order": "ferromagnetic"}], "meta-GGAs": [{"method": "LAK", "program": "VASP 6.6.1", "values": {"volume": 12.47, "a": 5.844}, "minus_measured": {"volume": 0.39, "a": 0.062}, "volume_above_measured_percent": 3.2, "magnetic_order": "antiferromagnetic"}, {"method": "MS2", "program": "VASP 6.6.1", "notes": ["In our tests on magnetic metals, MS2's runs in VASP on one structure settled in states up to 0.17 eV per atom apart."], "values": {"volume": 11.65, "a": 5.712}, "minus_measured": {"volume": -0.43, "a": -0.07}, "volume_above_measured_percent": -3.6, "magnetic_order": "ferromagnetic"}, {"method": "OFR2", "program": "VASP 6.6.1", "values": {"volume": 11.52, "a": 5.691}, "minus_measured": {"volume": -0.56, "a": -0.091}, "volume_above_measured_percent": -4.6, "magnetic_order": "ferromagnetic"}, {"method": "revTPSS", "program": "VASP 6.6.1", "values": {"volume": 11.5, "a": 5.687}, "minus_measured": {"volume": -0.58, "a": -0.095}, "volume_above_measured_percent": -4.8, "magnetic_order": "ferromagnetic"}, {"method": "r²SCAN", "program": "our DFT code", "values": {"volume": 11.69, "a": 5.718}, "minus_measured": {"volume": -0.39, "a": -0.064}, "volume_above_measured_percent": -3.3, "magnetic_order": "ferromagnetic", "vCPU_hours": 0.84, "longest_run": "Our DFT code, r²SCAN single point (8 atoms, 864 k-points, spin-polarised): 72 s on 4 vCPUs (Intel Xeon)"}, {"method": "r²SCAN", "program": "VASP 6.6.1", "values": {"volume": 11.68, "a": 5.716}, "minus_measured": {"volume": -0.4, "a": -0.066}, "volume_above_measured_percent": -3.4, "magnetic_order": "ferromagnetic"}, {"method": "r²SCAN", "program": "ABINIT 10.8.3", "values": {"volume": 11.52, "a": 5.692}, "minus_measured": {"volume": -0.56, "a": -0.09}, "volume_above_measured_percent": -4.6, "magnetic_order": "ferromagnetic"}, {"method": "r²SCAN+D3", "program": "our DFT code", "values": {"volume": 11.51, "a": 5.689}, "minus_measured": {"volume": -0.57, "a": -0.093}, "volume_above_measured_percent": -4.7, "magnetic_order": "ferromagnetic", "vCPU_hours": 0.75, "longest_run": "Our DFT code, r²SCAN+D3 single point (8 atoms, 864 k-points, spin-polarised): 39 s on 4 vCPUs (Intel Xeon)"}, {"method": "r²SCAN+D4", "program": "our DFT code", "values": {"volume": 11.59, "a": 5.702}, "minus_measured": {"volume": -0.49, "a": -0.08}, "volume_above_measured_percent": -4.1, "magnetic_order": "ferromagnetic", "vCPU_hours": 0.87, "longest_run": "Our DFT code, r²SCAN+D4 single point (8 atoms, 864 k-points, spin-polarised): 71 s on 4 vCPUs (Intel Xeon)"}, {"method": "r²SCAN+rVV10", "program": "our DFT code", "values": {"volume": 11.58, "a": 5.701}, "minus_measured": {"volume": -0.5, "a": -0.081}, "volume_above_measured_percent": -4.1, "magnetic_order": "ferromagnetic", "vCPU_hours": 0.79, "longest_run": "Our DFT code, r²SCAN+rVV10 relaxation (16 atoms, 432 k-points, spin-polarised, 6 steps): 47 s on 16 vCPUs (Intel Xeon)"}], "hybrid functionals": [{"method": "B3LYP", "program": "our DFT code", "values": {"volume": 12.22, "a": 5.805}, "minus_measured": {"volume": 0.14, "a": 0.023}, "volume_above_measured_percent": 1.2, "magnetic_order": "ferrimagnetic", "vCPU_hours": 10, "longest_run": "Our DFT code, B3LYP relaxation (8 atoms, 256 k-points, spin-polarised, 7 steps): 15 min on 16 vCPUs (Intel Xeon)"}, {"method": "HSE06", "program": "our DFT code", "values": {"volume": 12.42, "a": 5.835}, "minus_measured": {"volume": 0.34, "a": 0.053}, "volume_above_measured_percent": 2.8, "magnetic_order": "ferrimagnetic", "vCPU_hours": 12, "longest_run": "Our DFT code, HSE06 relaxation (8 atoms, 256 k-points, spin-polarised, 5 steps): 18 min on 16 vCPUs (Intel Xeon)"}, {"method": "HSE06+D3", "program": "our DFT code", "values": {"volume": 11.39, "a": 5.669}, "minus_measured": {"volume": -0.69, "a": -0.113}, "volume_above_measured_percent": -5.7, "magnetic_order": "ferrimagnetic", "vCPU_hours": 5.4, "longest_run": "Our DFT code, HSE06+D3 relaxation (4 atoms, 8×8×8 k-mesh, spin-polarised, 4 steps): 4.0 min on 16 vCPUs (Intel Xeon)"}, {"method": "HSEsol", "program": "our DFT code", "values": {"volume": 11.53, "a": 5.693}, "minus_measured": {"volume": -0.55, "a": -0.089}, "volume_above_measured_percent": -4.6, "magnetic_order": "ferrimagnetic", "vCPU_hours": 11, "longest_run": "Our DFT code, HSEsol relaxation (8 atoms, 256 k-points, spin-polarised, 4 steps): 11 min on 16 vCPUs (Intel Xeon)"}, {"method": "PBE0", "program": "our DFT code", "values": {"volume": 11.99, "a": 5.767}, "minus_measured": {"volume": -0.09, "a": -0.015}, "volume_above_measured_percent": -0.8, "magnetic_order": "ferrimagnetic", "vCPU_hours": 14, "longest_run": "Our DFT code, PBE0 relaxation (8 atoms, 256 k-points, spin-polarised, 6 steps): 26 min on 16 vCPUs (Intel Xeon)"}, {"method": "r²SCAN0", "program": "our DFT code", "values": {"volume": 12.53, "a": 5.852}, "minus_measured": {"volume": 0.45, "a": 0.07}, "volume_above_measured_percent": 3.7, "magnetic_order": "ferrimagnetic", "vCPU_hours": 19, "longest_run": "Our DFT code, r²SCAN0 relaxation (8 atoms, 256 k-points, spin-polarised, 7 steps): 23 min on 16 vCPUs (Intel Xeon)"}, {"method": "r²SCANh", "program": "our DFT code", "values": {"volume": 11.73, "a": 5.725}, "minus_measured": {"volume": -0.35, "a": -0.057}, "volume_above_measured_percent": -2.9, "magnetic_order": "ferrimagnetic", "vCPU_hours": 7.8, "longest_run": "Our DFT code, r²SCANh relaxation (8 atoms, 256 k-points, spin-polarised, 4 steps): 9.9 min on 16 vCPUs (Intel Xeon)"}]}, "without_a_value": [{"methods": ["PBE+U in our DFT code"], "why": "Our set-up doesn't run it: PBE+U's Hubbard U and elements' energies were fitted to oxides, and don't hold in an alloy."}, {"methods": ["SCAN in VASP"], "why": "Our set-up doesn't run it."}]}